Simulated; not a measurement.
{"formula": "PbSO4", "space_group": "Pnma", "property": "cell", "units": {"volume": "Å³ per atom", "a": "Å", "b": "Å", "c": "Å"}, "notes": ["The measured volume is a single paper's, mostly at room temperature, and other papers' can differ from it by 1 or 2%.", "A calculated cell leaves out zero-point and thermal expansion, unless its method names them.", "The starting structure is a measured one from the Crystallography Open Database, with 24 atoms in the primitive cell.", "A method without structure_from relaxed the crystal itself. Its time sums all of its runs on this crystal, with any search of magnetic orders. A method with structure_from starts from that ground state, whose runs its time leaves out, and so does one with relaxed_again_from, which then relaxes the crystal by its own method. Runs on elements and free atoms, which many crystals share, are mostly left out too. Machines differ, so like runs' times can differ severalfold. K-points are counted before symmetry."], "measured": [{"quantity": "volume", "value": 13.27, "conditions": "at an unlisted temperature", "source": "Antao, American Mineralogist, 2012; COD 9015524"}, {"quantity": "a", "value": 8.48, "conditions": "at an unlisted temperature", "source": "Antao, American Mineralogist, 2012; COD 9015524"}, {"quantity": "b", "value": 5.398, "conditions": "at an unlisted temperature", "source": "Antao, American Mineralogist, 2012; COD 9015524"}, {"quantity": "c", "value": 6.958, "conditions": "at an unlisted temperature", "source": "Antao, American Mineralogist, 2012; COD 9015524"}], "calculated": {"learned potentials": [{"method": "MACE-MPA-0 (a learned potential that was trained on PBE), at its own relaxed structure and not DFT's", "program": "UPET 0.3.1; MACE 0.3.16; ASE 3.30", "calculation": "a look by learned potentials", "values": {"volume": 14.23}, "minus_measured": {"volume": 0.96}, "vCPU_hours": 0.58, "longest_run": "The learned potentials MACE-MPA-0, PET-MAD, PET-OMat and PET-OMATPES, relaxation in each (32 atoms): 1.9 min on 4 vCPUs (AMD EPYC)", "time_is_shared_with": ["PET-MAD", "PET-OMATPES", "PET-OMat"]}, {"method": "PET-MAD (a learned potential that was trained on r²SCAN), at its own relaxed structure and not DFT's", "program": "UPET 0.3.1; MACE 0.3.16; ASE 3.30", "calculation": "a look by learned potentials", "values": {"volume": 13.32}, "minus_measured": {"volume": 0.05}, "vCPU_hours": 0.58, "longest_run": "The learned potentials MACE-MPA-0, PET-MAD, PET-OMat and PET-OMATPES, relaxation in each (32 atoms): 1.9 min on 4 vCPUs (AMD EPYC)", "time_is_shared_with": ["PET-OMATPES", "PET-OMat", "MACE-MPA-0"]}, {"method": "PET-OMat (a learned potential that was trained on PBE), at its own relaxed structure and not DFT's", "program": "UPET 0.3.1; MACE 0.3.16; ASE 3.30", "calculation": "a look by learned potentials", "values": {"volume": 13.94}, "minus_measured": {"volume": 0.67}, "vCPU_hours": 0.58, "longest_run": "The learned potentials MACE-MPA-0, PET-MAD, PET-OMat and PET-OMATPES, relaxation in each (32 atoms): 1.9 min on 4 vCPUs (AMD EPYC)", "time_is_shared_with": ["PET-MAD", "PET-OMATPES", "MACE-MPA-0"]}, {"method": "PET-OMATPES (a learned potential that was trained on r²SCAN), at its own relaxed structure and not DFT's", "program": "UPET 0.3.1; MACE 0.3.16; ASE 3.30", "calculation": "a look by learned potentials", "values": {"volume": 13.19}, "minus_measured": {"volume": -0.08}, "vCPU_hours": 0.58, "longest_run": "The learned potentials MACE-MPA-0, PET-MAD, PET-OMat and PET-OMATPES, relaxation in each (32 atoms): 1.9 min on 4 vCPUs (AMD EPYC)", "time_is_shared_with": ["PET-MAD", "PET-OMat", "MACE-MPA-0"]}], "the local density approximation": [{"method": "LDA", "program": "our DFT code", "values": {"volume": 12.54, "a": 8.305, "b": 5.3, "c": 6.838}, "minus_measured": {"volume": -0.73, "a": -0.175, "b": -0.098, "c": -0.12}, "volume_above_measured_percent": -5.5, "vCPU_hours": 0.29, "longest_run": "Our DFT code, LDA relaxation (24 atoms, 36 k-points, 14 steps): 2.2 min on 4 vCPUs (Intel Xeon)"}], "GGAs": [{"method": "AM05", "program": "VASP 6.6.1", "values": {"volume": 13.63, "a": 8.492, "b": 5.457, "c": 7.058}, "minus_measured": {"volume": 0.36, "a": 0.012, "b": 0.059, "c": 0.1}, "volume_above_measured_percent": 2.7}, {"method": "BLYP", "program": "our DFT code", "values": {"volume": 14.98, "a": 8.707, "b": 5.672, "c": 7.281}, "minus_measured": {"volume": 1.71, "a": 0.227, "b": 0.274, "c": 0.323}, "volume_above_measured_percent": 12.9, "vCPU_hours": 0.53, "longest_run": "Our DFT code, BLYP relaxation (24 atoms, 36 k-points, 20 steps): 5.5 min on 4 vCPUs (Intel Xeon)"}, {"method": "PBE", "program": "VASP 6.6.1", "values": {"volume": 14.11, "a": 8.581, "b": 5.53, "c": 7.135}, "minus_measured": {"volume": 0.84, "a": 0.101, "b": 0.132, "c": 0.177}, "volume_above_measured_percent": 6.3}, {"method": "PBE", "program": "our DFT code", "values": {"volume": 14.14, "a": 8.583, "b": 5.535, "c": 7.143}, "minus_measured": {"volume": 0.87, "a": 0.103, "b": 0.137, "c": 0.185}, "volume_above_measured_percent": 6.5, "vCPU_hours": 0.27, "longest_run": "Our DFT code, PBE relaxation (24 atoms, 36 k-points, 17 steps): 2.8 min on 4 vCPUs (Intel Xeon)"}, {"method": "PBEsol", "program": "our DFT code", "values": {"volume": 13.19, "a": 8.426, "b": 5.395, "c": 6.962}, "minus_measured": {"volume": -0.08, "a": -0.054, "b": -0.003, "c": 0.004}, "volume_above_measured_percent": -0.6, "vCPU_hours": 0.28, "longest_run": "Our DFT code, PBEsol relaxation (24 atoms, 36 k-points, 9 steps): 91 s on 4 vCPUs (Intel Xeon)"}, {"method": "PBEsol", "program": "VASP 6.6.1", "values": {"volume": 13.2, "a": 8.43, "b": 5.395, "c": 6.963}, "minus_measured": {"volume": -0.07, "a": -0.05, "b": -0.003, "c": 0.005}, "volume_above_measured_percent": -0.6}, {"method": "revPBE", "program": "our DFT code", "values": {"volume": 15.42, "a": 8.864, "b": 5.69, "c": 7.338}, "minus_measured": {"volume": 2.15, "a": 0.384, "b": 0.292, "c": 0.38}, "volume_above_measured_percent": 16.2, "vCPU_hours": 0.39, "longest_run": "Our DFT code, revPBE relaxation (24 atoms, 36 k-points, 23 steps): 4.0 min on 4 vCPUs (Intel Xeon)"}, {"method": "RPBE", "program": "our DFT code", "values": {"volume": 15.9, "a": 9.018, "b": 5.757, "c": 7.352}, "minus_measured": {"volume": 2.63, "a": 0.538, "b": 0.359, "c": 0.394}, "volume_above_measured_percent": 19.8, "vCPU_hours": 0.54, "longest_run": "Our DFT code, RPBE relaxation (24 atoms, 36 k-points, 29 steps): 5.1 min on 4 vCPUs (Intel Xeon)"}], "GGAs with dispersion forces": [{"method": "BEEF-vdW", "program": "VASP 6.6.1", "values": {"volume": 14.23, "a": 8.595, "b": 5.56, "c": 7.147}, "minus_measured": {"volume": 0.96, "a": 0.115, "b": 0.162, "c": 0.189}, "volume_above_measured_percent": 7.2}, {"method": "optB86b-vdW", "program": "VASP 6.6.1", "values": {"volume": 13.3, "a": 8.454, "b": 5.412, "c": 6.976}, "minus_measured": {"volume": 0.03, "a": -0.026, "b": 0.014, "c": 0.018}, "volume_above_measured_percent": 0.2}, {"method": "optB88-vdW", "program": "VASP 6.6.1", "values": {"volume": 13.43, "a": 8.472, "b": 5.438, "c": 6.997}, "minus_measured": {"volume": 0.16, "a": -0.008, "b": 0.04, "c": 0.039}, "volume_above_measured_percent": 1.2}, {"method": "PBE+D3", "program": "our DFT code", "caution": "Some of these results are doubtful; see the notes after them.", "values": {"volume": 13.78, "a": 8.572, "b": 5.466, "c": 7.06}, "minus_measured": {"volume": 0.51, "a": 0.092, "b": 0.068, "c": 0.102}, "volume_above_measured_percent": 3.9, "vCPU_hours": 0.28, "longest_run": "Our DFT code, PBE+D3 relaxation (24 atoms, 36 k-points, 16 steps): 2.4 min on 4 vCPUs (Intel Xeon)", "notes_on_the_results": {"notes": ["D3's coefficients change steeply with this crystal's size, which may have given it a false cell, energy, modulus or magnetic order."]}}, {"method": "rev-vdW-DF2", "program": "VASP 6.6.1", "values": {"volume": 13.37, "a": 8.464, "b": 5.426, "c": 6.988}, "minus_measured": {"volume": 0.1, "a": -0.016, "b": 0.028, "c": 0.03}, "volume_above_measured_percent": 0.8}, {"method": "revPBE+D3", "program": "our DFT code", "caution": "Some of these results are doubtful; see the notes after them.", "values": {"volume": 13.89, "a": 8.594, "b": 5.473, "c": 7.089}, "minus_measured": {"volume": 0.62, "a": 0.114, "b": 0.075, "c": 0.131}, "volume_above_measured_percent": 4.7, "vCPU_hours": 0.23, "longest_run": "Our DFT code, revPBE+D3 relaxation (24 atoms, 36 k-points, 14 steps): 75 s on 4 vCPUs (AMD EPYC)", "notes_on_the_results": {"notes": ["D3's coefficients change steeply with this crystal's size, which may have given it a false cell, energy, modulus or magnetic order."]}}, {"method": "rVV10", "program": "VASP 6.6.1", "values": {"volume": 13.56, "a": 8.507, "b": 5.456, "c": 7.012}, "minus_measured": {"volume": 0.29, "a": 0.027, "b": 0.058, "c": 0.054}, "volume_above_measured_percent": 2.2}, {"method": "vdW-DF-cx", "program": "VASP 6.6.1", "values": {"volume": 13.17, "a": 8.434, "b": 5.388, "c": 6.957}, "minus_measured": {"volume": -0.1, "a": -0.046, "b": -0.01, "c": -0.001}, "volume_above_measured_percent": -0.7}, {"method": "vdW-DF2", "program": "VASP 6.6.1", "values": {"volume": 14.37, "a": 8.623, "b": 5.597, "c": 7.145}, "minus_measured": {"volume": 1.1, "a": 0.143, "b": 0.199, "c": 0.187}, "volume_above_measured_percent": 8.3}, {"method": "vdW-DF3-opt2", "program": "VASP 6.6.1", "values": {"volume": 13.26, "a": 8.446, "b": 5.408, "c": 6.968}, "minus_measured": {"volume": -0.01, "a": -0.034, "b": 0.01, "c": 0.01}, "volume_above_measured_percent": -0.1}], "meta-GGAs": [{"method": "LAK", "program": "VASP 6.6.1", "values": {"volume": 13.62, "a": 8.536, "b": 5.454, "c": 7.019}, "minus_measured": {"volume": 0.35, "a": 0.056, "b": 0.056, "c": 0.061}, "volume_above_measured_percent": 2.6}, {"method": "MS2", "program": "VASP 6.6.1", "values": {"volume": 13.22, "a": 8.442, "b": 5.389, "c": 6.973}, "minus_measured": {"volume": -0.05, "a": -0.038, "b": -0.009, "c": 0.015}, "volume_above_measured_percent": -0.4}, {"method": "revTPSS", "program": "VASP 6.6.1", "values": {"volume": 13.38, "a": 8.5, "b": 5.4, "c": 6.995}, "minus_measured": {"volume": 0.11, "a": 0.02, "b": 0.002, "c": 0.037}, "volume_above_measured_percent": 0.8}, {"method": "r²SCAN", "program": "our DFT code", "values": {"volume": 13.33, "a": 8.455, "b": 5.417, "c": 6.983}, "minus_measured": {"volume": 0.06, "a": -0.025, "b": 0.019, "c": 0.025}, "volume_above_measured_percent": 0.4, "vCPU_hours": 0.29, "longest_run": "Our DFT code, r²SCAN single point (24 atoms, 36 k-points, spin-polarised): 35 s on 4 vCPUs (AMD EPYC)"}, {"method": "r²SCAN", "program": "VASP 6.6.1", "values": {"volume": 13.31, "a": 8.454, "b": 5.413, "c": 6.979}, "minus_measured": {"volume": 0.04, "a": -0.026, "b": 0.015, "c": 0.021}, "volume_above_measured_percent": 0.3}, {"method": "r²SCAN", "program": "ABINIT 10.8.3", "values": {"volume": 13.32, "a": 8.45, "b": 5.421, "c": 6.978}, "minus_measured": {"volume": 0.05, "a": -0.03, "b": 0.023, "c": 0.02}, "volume_above_measured_percent": 0.4}, {"method": "r²SCAN+D3", "program": "our DFT code", "values": {"volume": 13.13, "a": 8.43, "b": 5.382, "c": 6.948}, "minus_measured": {"volume": -0.14, "a": -0.05, "b": -0.016, "c": -0.01}, "volume_above_measured_percent": -1.0, "vCPU_hours": 0.36, "longest_run": "Our DFT code, r²SCAN+D3 single point (24 atoms, 36 k-points, spin-polarised): 60 s on 4 vCPUs (Intel Xeon)"}, {"method": "r²SCAN+D4", "program": "our DFT code", "values": {"volume": 13.16, "a": 8.437, "b": 5.388, "c": 6.946}, "minus_measured": {"volume": -0.11, "a": -0.043, "b": -0.01, "c": -0.012}, "volume_above_measured_percent": -0.9, "vCPU_hours": 0.41, "longest_run": "Our DFT code, r²SCAN+D4 single point (24 atoms, 36 k-points, spin-polarised): 89 s on 4 vCPUs (Intel Xeon)"}, {"method": "r²SCAN+rVV10", "program": "our DFT code", "values": {"volume": 13.01, "a": 8.404, "b": 5.366, "c": 6.922}, "minus_measured": {"volume": -0.26, "a": -0.076, "b": -0.032, "c": -0.036}, "volume_above_measured_percent": -2.0, "vCPU_hours": 0.54, "longest_run": "Our DFT code, r²SCAN+rVV10 relaxation (24 atoms, 36 k-points, 12 steps): 55 s on 16 vCPUs (AMD EPYC)"}, {"method": "SCAN", "program": "VASP 6.6.1", "values": {"volume": 13.12, "a": 8.397, "b": 5.4, "c": 6.945}, "minus_measured": {"volume": -0.15, "a": -0.083, "b": 0.002, "c": -0.013}, "volume_above_measured_percent": -1.1}], "hybrid functionals": [{"method": "B3LYP", "program": "our DFT code", "values": {"volume": 14.41, "a": 8.625, "b": 5.597, "c": 7.165}, "minus_measured": {"volume": 1.14, "a": 0.145, "b": 0.199, "c": 0.207}, "volume_above_measured_percent": 8.6, "vCPU_hours": 1.9, "longest_run": "Our DFT code, B3LYP relaxation (24 atoms, 12 k-points, 11 steps): 5.3 min on 16 vCPUs (Intel Xeon)"}, {"method": "HSE06", "program": "our DFT code", "values": {"volume": 13.84, "a": 8.544, "b": 5.494, "c": 7.076}, "minus_measured": {"volume": 0.57, "a": 0.064, "b": 0.096, "c": 0.118}, "volume_above_measured_percent": 4.3, "vCPU_hours": 2.0, "longest_run": "Our DFT code, HSE06 relaxation (24 atoms, 12 k-points, 11 steps): 4.9 min on 16 vCPUs (AMD EPYC)"}, {"method": "HSE06", "program": "VASP 6.6.1", "values": {"volume": 13.78, "a": 8.521, "b": 5.488, "c": 7.073}, "minus_measured": {"volume": 0.51, "a": 0.041, "b": 0.09, "c": 0.115}, "volume_above_measured_percent": 3.8}, {"method": "HSE06+D3", "program": "our DFT code", "caution": "Some of these results are doubtful; see the notes after them.", "values": {"volume": 13.62, "a": 8.555, "b": 5.443, "c": 7.022}, "minus_measured": {"volume": 0.35, "a": 0.075, "b": 0.045, "c": 0.064}, "volume_above_measured_percent": 2.7, "vCPU_hours": 2.6, "longest_run": "Our DFT code, HSE06+D3 relaxation (24 atoms, 12 k-points, 11 steps): 6.5 min on 16 vCPUs (AMD EPYC)", "notes_on_the_results": {"notes": ["D3's coefficients change steeply with this crystal's size, which may have given it a false cell, energy, modulus or magnetic order."]}}, {"method": "HSEsol", "program": "our DFT code", "values": {"volume": 13.08, "a": 8.4, "b": 5.385, "c": 6.94}, "minus_measured": {"volume": -0.19, "a": -0.08, "b": -0.013, "c": -0.018}, "volume_above_measured_percent": -1.4, "vCPU_hours": 3.2, "longest_run": "Our DFT code, HSEsol relaxation (24 atoms, 12 k-points, 12 steps): 9.4 min on 16 vCPUs (AMD EPYC)"}, {"method": "PBE0", "program": "our DFT code", "values": {"volume": 13.76, "a": 8.53, "b": 5.482, "c": 7.062}, "minus_measured": {"volume": 0.49, "a": 0.05, "b": 0.084, "c": 0.104}, "volume_above_measured_percent": 3.7, "vCPU_hours": 3.5, "longest_run": "Our DFT code, PBE0 relaxation (24 atoms, 12 k-points, 10 steps): 11 min on 16 vCPUs (Intel Xeon)"}, {"method": "r²SCAN0", "program": "our DFT code", "values": {"volume": 13.23, "a": 8.438, "b": 5.405, "c": 6.964}, "minus_measured": {"volume": -0.04, "a": -0.042, "b": 0.007, "c": 0.006}, "volume_above_measured_percent": -0.3, "vCPU_hours": 1.5, "longest_run": "Our DFT code, r²SCAN0 relaxation (24 atoms, 12 k-points, 9 steps): 3.4 min on 16 vCPUs (AMD EPYC)"}, {"method": "r²SCANh", "program": "our DFT code", "values": {"volume": 13.28, "a": 8.446, "b": 5.412, "c": 6.973}, "minus_measured": {"volume": 0.01, "a": -0.034, "b": 0.014, "c": 0.015}, "volume_above_measured_percent": 0.1, "vCPU_hours": 1.3, "longest_run": "Our DFT code, r²SCANh relaxation (24 atoms, 12 k-points, 9 steps): 2.9 min on 16 vCPUs (AMD EPYC)"}]}, "without_a_value": [{"methods": ["r²SCAN-L in VASP"], "why": "Our set-up doesn't run it."}, {"methods": ["OFR2 in VASP"], "why": "Our set-up doesn't run it."}]}